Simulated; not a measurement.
{"formula": "MgTa2O6", "space_group": "P4_2/mnm", "property": "cell", "units": {"volume": "Å³ per atom", "a": "Å", "c": "Å"}, "notes": ["The measured volume is a single paper's, mostly at room temperature, and other papers' can differ from it by 1 or 2%.", "A calculated cell leaves out zero-point and thermal expansion, unless its method names them.", "The starting structure is a measured one from the Crystallography Open Database, with 18 atoms in the primitive cell.", "A method without structure_from relaxed the crystal itself. Its time sums all of its runs on this crystal, with any search of magnetic orders. A method with structure_from starts from that ground state, whose runs its time leaves out, and so does one with relaxed_again_from, which then relaxes the crystal by its own method. Runs on elements and free atoms, which many crystals share, are mostly left out too. Machines differ, so like runs' times can differ severalfold. K-points are counted before symmetry."], "measured": [{"quantity": "volume", "value": 11.38, "conditions": "at an unlisted temperature", "source": "Journal of Solid State Chemistry 142, 263, 1999; COD 2002433"}, {"quantity": "a", "value": 4.719, "conditions": "at an unlisted temperature", "source": "Journal of Solid State Chemistry 142, 263, 1999; COD 2002433"}, {"quantity": "c", "value": 9.2, "conditions": "at an unlisted temperature", "source": "Journal of Solid State Chemistry 142, 263, 1999; COD 2002433"}], "calculated": {"the local density approximation": [{"method": "LDA", "program": "dft", "values": {"volume": 11.09, "a": 4.683, "c": 9.103}, "minus_measured": {"volume": -0.29, "a": -0.036, "c": -0.097}, "volume_above_measured_percent": -2.6, "vCPU_hours": 0.056, "longest_run": "LDA single point (18 atoms, 75 k-points, spin-polarised): 11 s on 4 vCPUs (AMD EPYC)"}], "GGAs": [{"method": "BLYP", "program": "dft", "values": {"volume": 11.98, "a": 4.811, "c": 9.316}, "minus_measured": {"volume": 0.6, "a": 0.092, "c": 0.116}, "volume_above_measured_percent": 5.2, "vCPU_hours": 0.054, "longest_run": "BLYP single point (18 atoms, 75 k-points, spin-polarised): 11 s on 4 vCPUs (AMD EPYC)"}, {"method": "PBE", "program": "dft", "values": {"volume": 11.71, "a": 4.774, "c": 9.25}, "minus_measured": {"volume": 0.33, "a": 0.055, "c": 0.05}, "volume_above_measured_percent": 2.9, "vCPU_hours": 0.048, "longest_run": "PBE single point (18 atoms, 75 k-points, spin-polarised): 9 s on 4 vCPUs (Intel Xeon)"}, {"method": "PBEsol", "program": "dft", "values": {"volume": 11.39, "a": 4.727, "c": 9.176}, "minus_measured": {"volume": 0.01, "a": 0.008, "c": -0.024}, "volume_above_measured_percent": 0.1, "vCPU_hours": 0.054, "longest_run": "PBEsol single point (18 atoms, 75 k-points, spin-polarised): 11 s on 4 vCPUs (AMD EPYC)"}, {"method": "revPBE", "program": "dft", "values": {"volume": 11.92, "a": 4.804, "c": 9.293}, "minus_measured": {"volume": 0.54, "a": 0.085, "c": 0.093}, "volume_above_measured_percent": 4.7, "vCPU_hours": 0.054, "longest_run": "revPBE relaxation (18 atoms, 75 k-points, 7 steps): 12 s on 4 vCPUs (AMD EPYC)"}, {"method": "RPBE", "program": "dft", "values": {"volume": 11.98, "a": 4.815, "c": 9.306}, "minus_measured": {"volume": 0.6, "a": 0.096, "c": 0.106}, "volume_above_measured_percent": 5.3, "vCPU_hours": 0.054, "longest_run": "RPBE single point (18 atoms, 75 k-points, spin-polarised): 11 s on 4 vCPUs (AMD EPYC)"}], "GGAs with dispersion forces": [{"method": "PBE+D3", "program": "dft", "values": {"volume": 11.51, "a": 4.742, "c": 9.212}, "minus_measured": {"volume": 0.13, "a": 0.023, "c": 0.012}, "volume_above_measured_percent": 1.1, "vCPU_hours": 0.043, "longest_run": "PBE+D3 single point (18 atoms, 75 k-points, spin-polarised): 9 s on 4 vCPUs (Intel Xeon)"}, {"method": "revPBE+D3", "program": "dft", "values": {"volume": 11.51, "a": 4.741, "c": 9.217}, "minus_measured": {"volume": 0.13, "a": 0.022, "c": 0.017}, "volume_above_measured_percent": 1.1, "vCPU_hours": 0.058, "longest_run": "revPBE+D3 single point (18 atoms, 75 k-points, spin-polarised): 11 s on 4 vCPUs (AMD EPYC)"}], "meta-GGAs": [{"method": "r²SCAN", "program": "dft", "values": {"volume": 11.4, "a": 4.724, "c": 9.191}, "minus_measured": {"volume": 0.02, "a": 0.005, "c": -0.009}, "volume_above_measured_percent": 0.1, "vCPU_hours": 0.068, "longest_run": "r²SCAN single point (18 atoms, 192 k-points): 16 s on 4 vCPUs (Intel Xeon Platinum 8124M)"}, {"method": "r²SCAN+D3", "program": "dft", "values": {"volume": 11.31, "a": 4.711, "c": 9.174}, "minus_measured": {"volume": -0.07, "a": -0.008, "c": -0.026}, "volume_above_measured_percent": -0.6, "vCPU_hours": 0.07, "longest_run": "r²SCAN+D3 single point (18 atoms, 75 k-points, spin-polarised): 12 s on 4 vCPUs (AMD EPYC)"}, {"method": "r²SCAN+D4", "program": "dft", "values": {"volume": 11.33, "a": 4.714, "c": 9.179}, "minus_measured": {"volume": -0.05, "a": -0.005, "c": -0.021}, "volume_above_measured_percent": -0.4, "vCPU_hours": 0.076, "longest_run": "r²SCAN+D4 single point (18 atoms, 75 k-points, spin-polarised): 11 s on 4 vCPUs (Intel Xeon)"}, {"method": "r²SCAN+rVV10", "program": "dft", "values": {"volume": 11.31, "a": 4.71, "c": 9.177}, "minus_measured": {"volume": -0.07, "a": -0.009, "c": -0.023}, "volume_above_measured_percent": -0.6, "vCPU_hours": 0.1, "longest_run": "r²SCAN+rVV10 single point (18 atoms, 75 k-points, spin-polarised): 12 s on 4 vCPUs (AMD EPYC)"}], "hybrid functionals": [{"method": "B3LYP", "program": "dft", "values": {"volume": 11.63, "a": 4.758, "c": 9.246}, "minus_measured": {"volume": 0.25, "a": 0.039, "c": 0.046}, "volume_above_measured_percent": 2.2, "vCPU_hours": 0.32, "longest_run": "B3LYP relaxation (18 atoms, 18 k-points, 6 steps): 32 s on 16 vCPUs (AMD EPYC)"}, {"method": "HSE06", "program": "dft", "values": {"volume": 11.38, "a": 4.723, "c": 9.185}, "minus_measured": {"volume": 0.0, "a": 0.004, "c": -0.015}, "volume_above_measured_percent": 0.0, "vCPU_hours": 0.3, "longest_run": "HSE06 single point with band energies (18 atoms, 32 k-points, bands at 1 k-point): 19 s on 16 vCPUs (Intel Xeon)"}, {"method": "HSE06+D3", "program": "dft", "values": {"volume": 11.16, "a": 4.689, "c": 9.139}, "minus_measured": {"volume": -0.22, "a": -0.03, "c": -0.061}, "volume_above_measured_percent": -1.9, "vCPU_hours": 0.33, "longest_run": "HSE06+D3 relaxation (18 atoms, 18 k-points, 6 steps): 36 s on 16 vCPUs (AMD EPYC)"}, {"method": "HSEsol", "program": "dft", "values": {"volume": 11.18, "a": 4.692, "c": 9.138}, "minus_measured": {"volume": -0.2, "a": -0.027, "c": -0.062}, "volume_above_measured_percent": -1.8, "vCPU_hours": 0.55, "longest_run": "HSEsol relaxation (18 atoms, 18 k-points, 6 steps): 77 s on 16 vCPUs (AMD EPYC)"}, {"method": "PBE0", "program": "dft", "values": {"volume": 11.38, "a": 4.722, "c": 9.187}, "minus_measured": {"volume": 0.0, "a": 0.003, "c": -0.013}, "volume_above_measured_percent": 0.0, "vCPU_hours": 0.42, "longest_run": "PBE0 relaxation (18 atoms, 18 k-points, 5 steps): 56 s on 16 vCPUs (Intel Xeon)"}, {"method": "r²SCAN0", "program": "dft", "values": {"volume": 11.22, "a": 4.696, "c": 9.156}, "minus_measured": {"volume": -0.16, "a": -0.023, "c": -0.044}, "volume_above_measured_percent": -1.5, "vCPU_hours": 0.31, "longest_run": "r²SCAN0 relaxation (18 atoms, 18 k-points, 6 steps): 28 s on 16 vCPUs (Intel Xeon)"}, {"method": "r²SCANh", "program": "dft", "values": {"volume": 11.32, "a": 4.712, "c": 9.176}, "minus_measured": {"volume": -0.06, "a": -0.007, "c": -0.024}, "volume_above_measured_percent": -0.6, "vCPU_hours": 0.41, "longest_run": "r²SCANh relaxation (18 atoms, 18 k-points, 5 steps): 50 s on 16 vCPUs (Intel Xeon)"}]}}